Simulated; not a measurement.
{"formula": "Ba3MgNb2O9", "space_group": "P-3m1", "property": "permittivity and refractive index", "units": {}, "notes": ["A static permittivity can change greatly with temperature where a phonon is soft.", "The starting structure is a measured one from the Crystallography Open Database, with 15 atoms in the primitive cell.", "A method without structure_from relaxed the crystal itself. Its time sums all of its runs on this crystal, with any search of magnetic orders. A method with structure_from starts from that ground state, whose runs its time leaves out, and so does one with relaxed_again_from, which then relaxes the crystal by its own method. Runs on elements and free atoms, which many crystals share, are mostly left out too. Machines differ, so like runs' times can differ severalfold. K-points are counted before symmetry."], "notes_on_several_methods": [{"methods": ["B3LYP", "HSE06", "HSE06+D3", "HSEsol", "PBE0", "r²SCAN0", "r²SCANh"], "note": "The force constants come from a coarser k-mesh than usual, and are corrected by the change that r²SCAN shows between the two."}, {"methods": ["B3LYP", "HSE06+D3", "HSEsol", "PBE0", "r²SCAN0", "r²SCANh"], "note": "Those differ slightly, which adds to the error of any difference between the runs, and can by itself fail a check."}], "caution": "Some of these results are doubtful; see the notes after them.", "measured": [{"quantity": "static permittivity", "value": 32, "conditions": "by microwave measurement at 11.8 GHz, on a polycrystal", "source": "Fukui et al., 1992"}], "calculated": {"the local density approximation": [{"method": "LDA", "program": "our DFT code", "structure_from": "LDA", "calculation": "the dielectric response", "caution": "Some of these results are doubtful; see the notes after them.", "values": {"static permittivity": 35.4}, "details": {"static permittivity": "a mean over directions, with 39.4 along a and 27.5 along c of the calculated P-3m1 cell"}, "minus_measured": {"static permittivity": 3.4}, "vCPU_hours": 0.12, "longest_run": "Our DFT code, LDA DFPT Γ-point phonons, permittivity and Born charges with their ground state (15 atoms, 4×4×4 k-mesh, 4×4×4 k-mesh for the density and further k-points of its own for the field's response): 26 s on 16 vCPUs (AMD EPYC)"}], "GGAs": [{"method": "BLYP", "program": "our DFT code", "structure_from": "BLYP", "calculation": "the dielectric response", "values": {"static permittivity": 74.6}, "details": {"static permittivity": "a mean over directions, with 94.1 along a and 35.5 along c of the calculated P-3m1 cell"}, "minus_measured": {"static permittivity": 42.6}, "vCPU_hours": 0.28, "longest_run": "Our DFT code, BLYP DFPT Γ-point phonons, permittivity and Born charges with their ground state (15 atoms, 100 k-points, 100-point k-mesh for the density and further k-points of its own for the field's response): 64 s on 16 vCPUs (Intel Xeon)"}, {"method": "PBE", "program": "our DFT code", "structure_from": "PBE", "calculation": "the dielectric response", "values": {"static permittivity": 54.5}, "details": {"static permittivity": "a mean over directions, with 65.5 along a and 32.6 along c of the calculated P-3m1 cell"}, "minus_measured": {"static permittivity": 22.5}, "vCPU_hours": 0.59, "longest_run": "Our DFT code, PBE DFPT Γ-point phonons, permittivity and Born charges with their ground state (15 atoms, 4×4×4 k-mesh, 4×4×4 k-mesh for the field's response in a reduced basis): 2.2 min on 16 vCPUs (AMD EPYC)"}, {"method": "PBEsol", "program": "our DFT code", "structure_from": "PBEsol", "calculation": "the dielectric response", "caution": "Some of these results are doubtful; see the notes after them.", "values": {"static permittivity": 41.0}, "details": {"static permittivity": "a mean over directions, with 46.7 along a and 29.6 along c of the calculated P-3m1 cell"}, "minus_measured": {"static permittivity": 9.0}, "vCPU_hours": 0.15, "longest_run": "Our DFT code, PBEsol DFPT Γ-point phonons, permittivity and Born charges with their ground state (15 atoms, 4×4×4 k-mesh, 4×4×4 k-mesh for the density and further k-points of its own for the field's response): 34 s on 16 vCPUs (Intel Xeon)"}, {"method": "revPBE", "program": "our DFT code", "structure_from": "revPBE", "calculation": "the dielectric response", "values": {"static permittivity": 79.3}, "details": {"static permittivity": "a mean over directions, with 101 along a and 35.9 along c of the calculated P-3m1 cell"}, "minus_measured": {"static permittivity": 47.3}, "vCPU_hours": 0.084, "longest_run": "Our DFT code, revPBE DFPT Γ-point phonons, permittivity and Born charges with their ground state (15 atoms, 100 k-points, 100-point k-mesh for the density and further k-points of its own for the field's response): 19 s on 16 vCPUs (AMD EPYC)"}, {"method": "RPBE", "program": "our DFT code", "structure_from": "RPBE", "calculation": "the dielectric response", "values": {"static permittivity": 100}, "details": {"static permittivity": "a mean over directions, with 132 along a and 37.3 along c of the calculated P-3m1 cell"}, "minus_measured": {"static permittivity": 68}, "vCPU_hours": 0.19, "longest_run": "Our DFT code, RPBE DFPT Γ-point phonons, permittivity and Born charges with their ground state (15 atoms, 100 k-points, 100-point k-mesh for the density and further k-points of its own for the field's response): 42 s on 16 vCPUs (AMD EPYC)"}], "GGAs with dispersion forces": [{"method": "PBE+D3", "program": "our DFT code", "structure_from": "PBE+D3", "calculation": "the dielectric response", "values": {"static permittivity": 42.9}, "details": {"static permittivity": "a mean over directions, with 49.7 along a and 29.3 along c of the calculated P-3m1 cell"}, "minus_measured": {"static permittivity": 10.9}, "vCPU_hours": 0.76, "longest_run": "Our DFT code, PBE+D3 DFPT Γ-point phonons, permittivity and Born charges with their ground state (15 atoms, 4×4×4 k-mesh, 4×4×4 k-mesh for the field's response in a reduced basis): 2.9 min on 16 vCPUs (AMD EPYC)"}, {"method": "revPBE+D3", "program": "our DFT code", "structure_from": "revPBE+D3", "calculation": "the dielectric response", "caution": "Some of these results are doubtful; see the notes after them.", "values": {"static permittivity": 43.5}, "details": {"static permittivity": "a mean over directions, with 50.6 along a and 29.1 along c of the calculated P-3m1 cell"}, "minus_measured": {"static permittivity": 11.5}, "vCPU_hours": 0.067, "longest_run": "Our DFT code, revPBE+D3 DFPT Γ-point phonons, permittivity and Born charges with their ground state (15 atoms, 4×4×4 k-mesh, 4×4×4 k-mesh for the density and further k-points of its own for the field's response): 15 s on 16 vCPUs (AMD EPYC)"}], "meta-GGAs": [{"method": "r²SCAN", "program": "our DFT code", "structure_from": "r²SCAN", "calculation": "the dielectric response", "values": {"static permittivity": 39.1}, "details": {"static permittivity": "a mean over directions, with 45.3 along a and 26.8 along c of the calculated P-3m1 cell"}, "minus_measured": {"static permittivity": 7.1}, "vCPU_hours": 0.2, "longest_run": "Our DFT code, r²SCAN DFPT Γ-point phonons, permittivity and Born charges with their ground state (15 atoms, 4×4×4 k-mesh, 4×4×4 k-mesh for the density and further k-points of its own for the field's response): 44 s on 16 vCPUs (Intel Xeon)"}, {"method": "r²SCAN", "program": "VASP 6.6.1", "structure_from": "r²SCAN", "calculation": "the dielectric response", "notes": ["VASP calculated the response to a field from finite fields, and the vibrations at Γ from displacements in r²SCAN, for the crystal as our DFT code relaxed it."], "values": {"static permittivity": 38.2}, "details": {"static permittivity": "a mean over directions, with 44.1 along a and 26.4 along c of the calculated P-3m1 cell"}, "minus_measured": {"static permittivity": 6.2}}, {"method": "r²SCAN+D3", "program": "our DFT code", "structure_from": "r²SCAN+D3", "calculation": "the dielectric response", "caution": "Some of these results are doubtful; see the notes after them.", "values": {"static permittivity": 35.8}, "details": {"static permittivity": "a mean over directions, with 41 along a and 25.6 along c of the calculated P-3m1 cell"}, "minus_measured": {"static permittivity": 3.8}, "vCPU_hours": 0.19, "longest_run": "Our DFT code, r²SCAN+D3 DFPT Γ-point phonons, permittivity and Born charges with their ground state (15 atoms, 4×4×4 k-mesh, 4×4×4 k-mesh for the density and further k-points of its own for the field's response): 43 s on 16 vCPUs (Intel Xeon)"}, {"method": "r²SCAN+D4", "program": "our DFT code", "structure_from": "r²SCAN+D4", "calculation": "the dielectric response", "values": {"static permittivity": 37.3}, "details": {"static permittivity": "a mean over directions, with 42.9 along a and 26.2 along c of the calculated P-3m1 cell"}, "minus_measured": {"static permittivity": 5.3}, "vCPU_hours": 0.21, "longest_run": "Our DFT code, r²SCAN+D4 finite-difference Γ-point phonons with their ground state (15 atoms, 4×4×4 k-mesh): 29 s on 16 vCPUs (AMD EPYC)"}, {"method": "r²SCAN+rVV10", "program": "our DFT code", "structure_from": "r²SCAN+rVV10", "calculation": "the dielectric response", "values": {"static permittivity": 35.0}, "details": {"static permittivity": "a mean over directions, with 39.9 along a and 25.3 along c of the calculated P-3m1 cell"}, "minus_measured": {"static permittivity": 3.0}, "vCPU_hours": 0.2, "longest_run": "Our DFT code, r²SCAN+rVV10 finite-difference Γ-point phonons with their ground state (15 atoms, 4×4×4 k-mesh): 30 s on 16 vCPUs (AMD EPYC)"}], "hybrid functionals": [{"method": "B3LYP", "program": "our DFT code", "structure_from": "B3LYP", "calculation": "the dielectric response", "caution": "Some of these results are doubtful; see the notes after them.", "values": {"static permittivity": 53.3}, "details": {"static permittivity": "a mean over directions, with 64.8 along a and 30.5 along c of the calculated P-3m1 cell"}, "minus_measured": {"static permittivity": 21.3}, "vCPU_hours": 2.7, "longest_run": "Our DFT code, B3LYP DFPT Γ-point phonons with their ground state (15 atoms, 18 k-points): 8.0 min on 16 vCPUs (Intel Xeon)"}, {"method": "HSE06", "program": "our DFT code", "structure_from": "HSE06", "calculation": "the dielectric response", "values": {"static permittivity": 41.8}, "details": {"static permittivity": "a mean over directions, with 48.7 along a and 28 along c of the calculated P-3m1 cell"}, "minus_measured": {"static permittivity": 9.8}, "vCPU_hours": 4.9, "longest_run": "Our DFT code, HSE06 DFPT permittivity and Born charges with their ground state (15 atoms, 18 k-points, 32-point k-mesh for the field's response in a reduced basis, 2×2×2 k-mesh for the exact exchange in that response): 15 min on 16 vCPUs (AMD EPYC)"}, {"method": "HSE06+D3", "program": "our DFT code", "structure_from": "HSE06+D3", "calculation": "the dielectric response", "caution": "Some of these results are doubtful; see the notes after them.", "values": {"static permittivity": 32.6}, "details": {"static permittivity": "a mean over directions, with 36.7 along a and 24.5 along c of the calculated P-3m1 cell"}, "minus_measured": {"static permittivity": 0.6}, "vCPU_hours": 1.1, "longest_run": "Our DFT code, HSE06 DFPT permittivity and Born charges with their ground state (15 atoms, 18 k-points): 1.7 min on 16 vCPUs (AMD EPYC)"}, {"method": "HSEsol", "program": "our DFT code", "structure_from": "HSEsol", "calculation": "the dielectric response", "caution": "Some of these results are doubtful; see the notes after them.", "values": {"static permittivity": 34.9}, "details": {"static permittivity": "a mean over directions, with 39.4 along a and 26 along c of the calculated P-3m1 cell"}, "minus_measured": {"static permittivity": 2.9}, "vCPU_hours": 3.2, "longest_run": "Our DFT code, HSEsol DFPT Γ-point phonons with their ground state (15 atoms, 18 k-points): 8.5 min on 16 vCPUs (Intel Xeon)"}, {"method": "PBE0", "program": "our DFT code", "structure_from": "PBE0", "calculation": "the dielectric response", "caution": "Some of these results are doubtful; see the notes after them.", "values": {"static permittivity": 41.4}, "details": {"static permittivity": "a mean over directions, with 48.2 along a and 27.7 along c of the calculated P-3m1 cell"}, "minus_measured": {"static permittivity": 9.4}, "vCPU_hours": 2.9, "longest_run": "Our DFT code, PBE0 DFPT Γ-point phonons with their ground state (15 atoms, 18 k-points): 7.4 min on 16 vCPUs (AMD EPYC)"}, {"method": "r²SCAN0", "program": "our DFT code", "structure_from": "r²SCAN0", "calculation": "the dielectric response", "caution": "Some of these results are doubtful; see the notes after them.", "values": {"static permittivity": 34.7}, "details": {"static permittivity": "a mean over directions, with 39.7 along a and 24.7 along c of the calculated P-3m1 cell"}, "minus_measured": {"static permittivity": 2.7}, "vCPU_hours": 2.1, "longest_run": "Our DFT code, r²SCAN0 DFPT Γ-point phonons with their ground state (15 atoms, 18 k-points): 5.3 min on 16 vCPUs (AMD EPYC)"}, {"method": "r²SCANh", "program": "our DFT code", "structure_from": "r²SCANh", "calculation": "the dielectric response", "caution": "Some of these results are doubtful; see the notes after them.", "values": {"static permittivity": 37.4}, "details": {"static permittivity": "a mean over directions, with 43.2 along a and 25.9 along c of the calculated P-3m1 cell"}, "minus_measured": {"static permittivity": 5.4}, "vCPU_hours": 2.7, "longest_run": "Our DFT code, r²SCANh DFPT Γ-point phonons with their ground state (15 atoms, 18 k-points): 7.3 min on 16 vCPUs (Intel Xeon)"}]}, "notes_on_the_results": {"notes_on_several_methods": [{"methods": ["LDA", "PBEsol", "revPBE+D3", "r²SCAN in our DFT code, on the structure from r²SCAN", "r²SCAN+D3"], "note": "The k-mesh may be coarse for the vibrations. It wasn't refined further, since a small error in their forces would change the static permittivity by under 4%."}, {"methods": ["B3LYP", "HSE06+D3", "HSEsol", "PBE0", "r²SCAN0", "r²SCANh"], "note": "The field's k-mesh was a little too coarse. So the response is corrected by two thirds of the change that r²SCAN shows from that mesh to a converged one, since HSE06's electronic permittivity changed by about that share in our tests."}]}}